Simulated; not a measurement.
{"formula": "Tm2S3", "space_group": "Ia-3", "property": "cell", "units": {"volume": "Å³ per atom", "a": "Å"}, "notes": ["The measured volume is a single paper's, mostly at room temperature, and other papers' can differ from it by 1 or 2%.", "A calculated cell leaves out zero-point and thermal expansion, unless its method names them.", "The starting structure is a measured one from the Crystallography Open Database, with 40 atoms in the primitive cell.", "Our PAW files hold the 4f electrons of Tm in the core, as those of a trivalent ion, so its 4f moments and levels are left out unless a method treats that shell by name.", "A method without structure_from relaxed the crystal itself. Its time sums all of its runs on this crystal, with any search of magnetic orders. A method with structure_from starts from that ground state, whose runs its time leaves out, and so does one with relaxed_again_from, which then relaxes the crystal by its own method. Runs on elements and free atoms, which many crystals share, are mostly left out too. Machines differ, so like runs' times can differ severalfold. K-points are counted before symmetry."], "measured": [{"quantity": "volume", "value": 24.35, "conditions": "at an unlisted temperature", "source": "Zhurnal Neorganicheskoi Khimii 35, 869, 1990; COD 1537163"}, {"quantity": "a", "value": 12.489, "conditions": "at an unlisted temperature", "source": "Zhurnal Neorganicheskoi Khimii 35, 869, 1990; COD 1537163"}], "calculated": {"the local density approximation": [{"method": "LDA", "program": "our DFT code", "values": {"volume": 22.94, "a": 12.243}, "minus_measured": {"volume": -1.41, "a": -0.246}, "volume_above_measured_percent": -5.8, "vCPU_hours": 0.18, "longest_run": "Our DFT code, LDA single point (40 atoms, 3×3×3 k-mesh, spin-polarised): 30 s on 4 vCPUs (AMD EPYC)"}], "GGAs": [{"method": "AM05", "program": "VASP 6.6.1", "values": {"volume": 23.86, "a": 12.404}, "minus_measured": {"volume": -0.49, "a": -0.085}, "volume_above_measured_percent": -2.0}, {"method": "BLYP", "program": "our DFT code", "values": {"volume": 25.79, "a": 12.731}, "minus_measured": {"volume": 1.44, "a": 0.242}, "volume_above_measured_percent": 5.9, "vCPU_hours": 0.3, "longest_run": "Our DFT code, BLYP relaxation (40 atoms, 3×3×3 k-mesh, 8 steps): 42 s on 16 vCPUs (AMD EPYC)"}, {"method": "PBE", "program": "VASP 6.6.1", "values": {"volume": 24.72, "a": 12.552}, "minus_measured": {"volume": 0.37, "a": 0.063}, "volume_above_measured_percent": 1.5}, {"method": "PBE", "program": "our DFT code", "values": {"volume": 24.67, "a": 12.544}, "minus_measured": {"volume": 0.32, "a": 0.055}, "volume_above_measured_percent": 1.3, "vCPU_hours": 0.34, "longest_run": "Our DFT code, PBE relaxation (40 atoms, 3×3×3 k-mesh, 8 steps): 48 s on 16 vCPUs (AMD EPYC)"}, {"method": "PBEsol", "program": "our DFT code", "values": {"volume": 23.65, "a": 12.368}, "minus_measured": {"volume": -0.7, "a": -0.121}, "volume_above_measured_percent": -2.9, "vCPU_hours": 0.34, "longest_run": "Our DFT code, PBEsol relaxation (40 atoms, 3×3×3 k-mesh, 6 steps): 49 s on 16 vCPUs (AMD EPYC)"}, {"method": "PBEsol", "program": "VASP 6.6.1", "values": {"volume": 23.69, "a": 12.375}, "minus_measured": {"volume": -0.66, "a": -0.114}, "volume_above_measured_percent": -2.7}, {"method": "revPBE", "program": "our DFT code", "values": {"volume": 25.26, "a": 12.643}, "minus_measured": {"volume": 0.91, "a": 0.154}, "volume_above_measured_percent": 3.7, "vCPU_hours": 0.34, "longest_run": "Our DFT code, revPBE single point (40 atoms, 3×3×3 k-mesh, spin-polarised): 38 s on 4 vCPUs (AMD EPYC)"}, {"method": "RPBE", "program": "our DFT code", "values": {"volume": 25.48, "a": 12.679}, "minus_measured": {"volume": 1.13, "a": 0.19}, "volume_above_measured_percent": 4.6, "vCPU_hours": 0.58, "longest_run": "Our DFT code, RPBE relaxation (40 atoms, 3×3×3 k-mesh, 8 steps): 98 s on 16 vCPUs (AMD EPYC)"}], "GGAs with dispersion forces": [{"method": "BEEF-vdW", "program": "VASP 6.6.1", "values": {"volume": 24.91, "a": 12.585}, "minus_measured": {"volume": 0.56, "a": 0.096}, "volume_above_measured_percent": 2.3}, {"method": "optB86b-vdW", "program": "VASP 6.6.1", "values": {"volume": 24.14, "a": 12.453}, "minus_measured": {"volume": -0.21, "a": -0.036}, "volume_above_measured_percent": -0.9}, {"method": "optB88-vdW", "program": "VASP 6.6.1", "values": {"volume": 24.45, "a": 12.506}, "minus_measured": {"volume": 0.1, "a": 0.017}, "volume_above_measured_percent": 0.4}, {"method": "PBE+D3", "program": "our DFT code", "values": {"volume": 23.89, "a": 12.409}, "minus_measured": {"volume": -0.46, "a": -0.08}, "volume_above_measured_percent": -1.9, "vCPU_hours": 0.24, "longest_run": "Our DFT code, PBE+D3 single point (40 atoms, 3×3×3 k-mesh, spin-polarised): 36 s on 4 vCPUs (AMD EPYC)"}, {"method": "rev-vdW-DF2", "program": "VASP 6.6.1", "values": {"volume": 24.17, "a": 12.459}, "minus_measured": {"volume": -0.18, "a": -0.03}, "volume_above_measured_percent": -0.7}, {"method": "revPBE+D3", "program": "our DFT code", "values": {"volume": 23.69, "a": 12.376}, "minus_measured": {"volume": -0.66, "a": -0.113}, "volume_above_measured_percent": -2.7, "vCPU_hours": 0.23, "longest_run": "Our DFT code, revPBE+D3 single point (40 atoms, 3×3×3 k-mesh, spin-polarised): 37 s on 4 vCPUs (AMD EPYC)"}, {"method": "rVV10", "program": "VASP 6.6.1", "values": {"volume": 24.92, "a": 12.586}, "minus_measured": {"volume": 0.57, "a": 0.097}, "volume_above_measured_percent": 2.3}, {"method": "vdW-DF-cx", "program": "VASP 6.6.1", "values": {"volume": 23.88, "a": 12.408}, "minus_measured": {"volume": -0.47, "a": -0.081}, "volume_above_measured_percent": -1.9}, {"method": "vdW-DF2", "program": "VASP 6.6.1", "values": {"volume": 26.08, "a": 12.778}, "minus_measured": {"volume": 1.73, "a": 0.289}, "volume_above_measured_percent": 7.1}, {"method": "vdW-DF3-opt2", "program": "VASP 6.6.1", "values": {"volume": 24.04, "a": 12.436}, "minus_measured": {"volume": -0.31, "a": -0.053}, "volume_above_measured_percent": -1.3}], "meta-GGAs": [{"method": "LAK", "program": "VASP 6.6.1", "values": {"volume": 24.98, "a": 12.596}, "minus_measured": {"volume": 0.63, "a": 0.107}, "volume_above_measured_percent": 2.6}, {"method": "MS2", "program": "VASP 6.6.1", "values": {"volume": 24.11, "a": 12.449}, "minus_measured": {"volume": -0.24, "a": -0.04}, "volume_above_measured_percent": -1.0}, {"method": "OFR2", "program": "VASP 6.6.1", "values": {"volume": 23.79, "a": 12.393}, "minus_measured": {"volume": -0.56, "a": -0.096}, "volume_above_measured_percent": -2.3}, {"method": "revTPSS", "program": "VASP 6.6.1", "values": {"volume": 24.41, "a": 12.499}, "minus_measured": {"volume": 0.06, "a": 0.01}, "volume_above_measured_percent": 0.2}, {"method": "r²SCAN", "program": "our DFT code", "values": {"volume": 24.34, "a": 12.488}, "minus_measured": {"volume": -0.01, "a": -0.001}, "volume_above_measured_percent": 0.0, "vCPU_hours": 0.31, "longest_run": "Our DFT code, r²SCAN relaxation (40 atoms, 3×3×3 k-mesh, 4 steps): 17 s on 16 vCPUs (AMD EPYC)"}, {"method": "r²SCAN", "program": "VASP 6.6.1", "values": {"volume": 24.34, "a": 12.487}, "minus_measured": {"volume": -0.01, "a": -0.002}, "volume_above_measured_percent": 0.0}, {"method": "r²SCAN+D3", "program": "our DFT code", "values": {"volume": 24.01, "a": 12.431}, "minus_measured": {"volume": -0.34, "a": -0.058}, "volume_above_measured_percent": -1.4, "vCPU_hours": 0.23, "longest_run": "Our DFT code, r²SCAN+D3 single point (40 atoms, 4×4×4 k-mesh): 17 s on 16 vCPUs (AMD EPYC)"}, {"method": "r²SCAN+D4", "program": "our DFT code", "values": {"volume": 24.13, "a": 12.452}, "minus_measured": {"volume": -0.22, "a": -0.037}, "volume_above_measured_percent": -0.9, "vCPU_hours": 0.29, "longest_run": "Our DFT code, r²SCAN+D4 single point with band energies (40 atoms, 3×3×3 k-mesh, bands at 8 k-points): 18 s on 16 vCPUs (AMD EPYC)"}, {"method": "r²SCAN+rVV10", "program": "our DFT code", "values": {"volume": 24.05, "a": 12.438}, "minus_measured": {"volume": -0.3, "a": -0.051}, "volume_above_measured_percent": -1.2, "vCPU_hours": 0.23, "longest_run": "Our DFT code, r²SCAN+rVV10 single point (40 atoms, 3×3×3 k-mesh, spin-polarised): 12 s on 16 vCPUs (AMD EPYC)"}, {"method": "SCAN", "program": "VASP 6.6.1", "values": {"volume": 24.07, "a": 12.441}, "minus_measured": {"volume": -0.28, "a": -0.048}, "volume_above_measured_percent": -1.2}], "hybrid functionals": [{"method": "B3LYP", "program": "our DFT code", "values": {"volume": 25.3, "a": 12.649}, "minus_measured": {"volume": 0.95, "a": 0.16}, "volume_above_measured_percent": 3.9, "vCPU_hours": 4.3, "longest_run": "Our DFT code, B3LYP relaxation (40 atoms, 2×2×2 k-mesh, 5 steps): 5.2 min on 32 vCPUs (AMD EPYC)"}, {"method": "HSE06", "program": "our DFT code", "values": {"volume": 24.41, "a": 12.499}, "minus_measured": {"volume": 0.06, "a": 0.01}, "volume_above_measured_percent": 0.2, "vCPU_hours": 4.4, "longest_run": "Our DFT code, HSE06 relaxation (40 atoms, 2×2×2 k-mesh, 4 steps): 5.9 min on 32 vCPUs (AMD EPYC)"}, {"method": "HSE06+D3", "program": "our DFT code", "values": {"volume": 23.48, "a": 12.339}, "minus_measured": {"volume": -0.87, "a": -0.15}, "volume_above_measured_percent": -3.6, "vCPU_hours": 4.8, "longest_run": "Our DFT code, HSE06+D3 relaxation (40 atoms, 2×2×2 k-mesh, 4 steps): 7.2 min on 32 vCPUs (AMD EPYC)"}, {"method": "HSEsol", "program": "our DFT code", "values": {"volume": 23.73, "a": 12.382}, "minus_measured": {"volume": -0.62, "a": -0.107}, "volume_above_measured_percent": -2.6, "vCPU_hours": 7.5, "longest_run": "Our DFT code, HSEsol relaxation (40 atoms, 2×2×2 k-mesh, 6 steps): 9.3 min on 32 vCPUs (Intel Xeon)"}, {"method": "PBE0", "program": "our DFT code", "values": {"volume": 24.4, "a": 12.498}, "minus_measured": {"volume": 0.05, "a": 0.009}, "volume_above_measured_percent": 0.2, "vCPU_hours": 6.4, "longest_run": "Our DFT code, PBE0 relaxation (40 atoms, 2×2×2 k-mesh, 4 steps): 9.0 min on 32 vCPUs (Intel Xeon)"}, {"method": "r²SCAN0", "program": "our DFT code", "values": {"volume": 24.25, "a": 12.472}, "minus_measured": {"volume": -0.1, "a": -0.017}, "volume_above_measured_percent": -0.4, "vCPU_hours": 3.2, "longest_run": "Our DFT code, r²SCAN0 relaxation (40 atoms, 2×2×2 k-mesh, 4 steps): 4.0 min on 32 vCPUs (AMD EPYC)"}, {"method": "r²SCANh", "program": "our DFT code", "values": {"volume": 24.29, "a": 12.479}, "minus_measured": {"volume": -0.06, "a": -0.01}, "volume_above_measured_percent": -0.2, "vCPU_hours": 3.5, "longest_run": "Our DFT code, r²SCANh relaxation (40 atoms, 2×2×2 k-mesh, 4 steps): 3.2 min on 32 vCPUs (AMD EPYC)"}]}, "without_a_value": [{"methods": ["HSE06 in VASP"], "why": "Our set-up doesn't run it."}, {"methods": ["r²SCAN in ABINIT"], "why": "Our set-up doesn't run it."}, {"methods": ["r²SCAN-L in VASP"], "why": "Our set-up doesn't run it."}]}